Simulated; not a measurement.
{"formula": "Mg3Al2Si3O12", "space_group": "Ia-3d", "property": "heat capacity and entropy", "units": {"heat capacity": "J/(K·mol of atoms)", "standard entropy": "J/(K·mol of atoms)"}, "notes": ["A measured heat capacity is at constant pressure, and so tends to lie above one at constant volume. It also includes any share of the spins and of the conduction electrons.", "A measured entropy includes any share of the spins and of the conduction electrons, and what expansion adds, which a value at a fixed volume leaves out.", "The starting structure is a measured one from the Crystallography Open Database, with 80 atoms in the primitive cell.", "A method without structure_from relaxed the crystal itself. Its time sums all of its runs on this crystal, with any search of magnetic orders. A method with structure_from starts from that ground state, whose runs its time leaves out, and so does one with relaxed_again_from, which then relaxes the crystal by its own method. Runs on elements and free atoms, which many crystals share, are mostly left out too. Machines differ, so like runs' times can differ severalfold. K-points are counted before symmetry."], "measured": [{"quantity": "heat capacity", "value": 16.29, "conditions": "at 298 K", "source": "assessed by Robie and Hemingway, U.S. Geological Survey Bulletin 2131, 1995"}, {"quantity": "standard entropy", "value": 13.31, "conditions": "at 298 K", "source": "assessed by Robie and Hemingway, U.S. Geological Survey Bulletin 2131, 1995"}], "calculated": {"learned potentials": [{"method": "PET-MAD", "program": "the learned potential PET-MAD", "relaxed_again_from": "r²SCAN", "calculation": "harmonic phonons in a learned potential", "qualified_as": {"heat capacity": "harmonic, at constant volume, on a structure that the potential relaxed and DFT didn't, at 298 K", "standard entropy": "harmonic, on a structure that the potential relaxed and DFT didn't, at 298 K"}, "values": {"heat capacity": 16.4, "standard entropy": 13.6}, "minus_measured": {"heat capacity": 0.1, "standard entropy": 0.3}, "vCPU_hours": 0.41, "longest_run": "phonopy, phonon spectrum and thermal properties from given force constants (80 atoms): 3 s on 4 vCPUs (AMD EPYC)"}, {"method": "PET-MAD, quasi-harmonic to first order, at constant pressure, on a structure that the potential relaxed and DFT didn't, at 300 K", "program": "the learned potential PET-MAD", "relaxed_again_from": "r²SCAN", "calculation": "quasi-harmonic phonons in a learned potential", "values": {"heat capacity": 16.8}, "minus_measured": {"heat capacity": 0.5}, "vCPU_hours": 0.91, "longest_run": "The learned potential PET-MAD, relaxation, and quasi-harmonic phonons in supercells (80-atom unit cell): 3.3 min on 16 vCPUs (AMD EPYC)"}, {"method": "PET-OMAD", "program": "the learned potential PET-OMAD", "relaxed_again_from": "r²SCAN", "calculation": "harmonic phonons in a learned potential", "qualified_as": {"heat capacity": "harmonic, at constant volume, on a structure that the potential relaxed and DFT didn't, at 298 K", "standard entropy": "harmonic, on a structure that the potential relaxed and DFT didn't, at 298 K"}, "values": {"heat capacity": 16.7, "standard entropy": 14.0}, "minus_measured": {"heat capacity": 0.4, "standard entropy": 0.7}, "vCPU_hours": 0.44, "longest_run": "phonopy, phonon spectrum and thermal properties from given force constants (80 atoms): 3 s on 4 vCPUs (AMD EPYC)"}, {"method": "PET-OMAD, quasi-harmonic to first order, at constant pressure, on a structure that the potential relaxed and DFT didn't, at 300 K", "program": "the learned potential PET-OMAD", "relaxed_again_from": "r²SCAN", "calculation": "quasi-harmonic phonons in a learned potential", "values": {"heat capacity": 17.1}, "minus_measured": {"heat capacity": 0.8}, "vCPU_hours": 0.67, "longest_run": "The learned potential PET-OMAD, relaxation, and quasi-harmonic phonons in supercells (80-atom unit cell): 2.4 min on 16 vCPUs (AMD EPYC)"}, {"method": "PET-OMat", "program": "the learned potential PET-OMat", "relaxed_again_from": "r²SCAN", "calculation": "harmonic phonons in a learned potential", "qualified_as": {"heat capacity": "harmonic, at constant volume, on a structure that the potential relaxed and DFT didn't, at 298 K", "standard entropy": "harmonic, on a structure that the potential relaxed and DFT didn't, at 298 K"}, "values": {"heat capacity": 16.8, "standard entropy": 14.3}, "minus_measured": {"heat capacity": 0.5, "standard entropy": 1.0}, "vCPU_hours": 0.42, "longest_run": "phonopy, phonon spectrum and thermal properties from given force constants (80 atoms): 3 s on 4 vCPUs (AMD EPYC)"}, {"method": "PET-OMat, quasi-harmonic to first order, at constant pressure, on a structure that the potential relaxed and DFT didn't, at 300 K", "program": "the learned potential PET-OMat", "relaxed_again_from": "r²SCAN", "calculation": "quasi-harmonic phonons in a learned potential", "values": {"heat capacity": 17.2}, "minus_measured": {"heat capacity": 0.9}, "vCPU_hours": 0.67, "longest_run": "The learned potential PET-OMat, relaxation, and quasi-harmonic phonons in supercells (80-atom unit cell): 2.4 min on 16 vCPUs (Intel Xeon)"}], "GGAs": [{"method": "PBEsol", "program": "dft", "relaxed_again_from": "r²SCAN", "calculation": "harmonic phonons", "qualified_as": {"heat capacity": "harmonic, at constant volume, at 298 K, on the crystal relaxed again in that", "standard entropy": "harmonic, at 298 K, on the crystal relaxed again in that"}, "values": {"heat capacity": 16.6, "standard entropy": 14.0}, "minus_measured": {"heat capacity": 0.3, "standard entropy": 0.7}, "vCPU_hours": 2.2, "longest_run": "PBEsol single point (160 atoms, 2×2×2 k-mesh): 57 s on 16 vCPUs (AMD EPYC)"}, {"method": "PBEsol, quasi-harmonic to first order, at constant pressure, with the electrons' part, if any, at 300 K, on the crystal relaxed again in that", "program": "The DFT code; the learned potential PET-OMAD; the learned potential PET-MAD; the learned potential PET-OMat", "relaxed_again_from": "r²SCAN", "calculation": "quasi-harmonic phonons", "notes": ["Learned potentials only chose its wavevectors and screened its stability."], "values": {"heat capacity": 17.0}, "minus_measured": {"heat capacity": 0.7}, "vCPU_hours": 4.1, "longest_run": "PBEsol single point (160 atoms, 8 k-points): 51 s on 16 vCPUs (Intel Xeon)"}], "meta-GGAs": [{"method": "r²SCAN", "program": "dft", "structure_from": "r²SCAN", "calculation": "harmonic phonons", "qualified_as": {"heat capacity": "harmonic, at constant volume, at 298 K", "standard entropy": "harmonic, at 298 K"}, "values": {"heat capacity": 16.3, "standard entropy": 13.4}, "minus_measured": {"heat capacity": 0.0, "standard entropy": 0.1}, "vCPU_hours": 2.9, "longest_run": "r²SCAN single point (160 atoms, 2×2×2 k-mesh): 59 s on 16 vCPUs (Intel Xeon)"}, {"method": "r²SCAN, quasi-harmonic to first order, at constant pressure, with the electrons' part, if any, at 300 K", "program": "The DFT code; the learned potential PET-OMAD; the learned potential PET-MAD; the learned potential PET-OMat", "structure_from": "r²SCAN", "calculation": "quasi-harmonic phonons", "notes": ["Learned potentials only chose its wavevectors and screened its stability."], "values": {"heat capacity": 16.7}, "minus_measured": {"heat capacity": 0.4}, "vCPU_hours": 6.3, "longest_run": "r²SCAN single point (160 atoms, 8 k-points): 1.7 min on 16 vCPUs (Intel Xeon)"}]}}